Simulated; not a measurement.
{"formula": "AuSn", "space_group": "P6_3/mmc", "property": "cell", "units": {"volume": "Å³ per atom", "a": "Å", "c": "Å"}, "notes": ["The measured volume is a single paper's, mostly at room temperature, and other papers' can differ from it by 1 or 2%.", "A calculated cell leaves out zero-point and thermal expansion, unless its method names them.", "The starting structure is a measured one from the Crystallography Open Database, with 4 atoms in the primitive cell.", "A method without structure_from relaxed the crystal itself. Its time sums all of its runs on this crystal, with any search of magnetic orders. A method with structure_from starts from that ground state, whose runs its time leaves out, and so does one with relaxed_again_from, which then relaxes the crystal by its own method. Runs on elements and free atoms, which many crystals share, are mostly left out too. Machines differ, so like runs' times can differ severalfold. K-points are counted before symmetry."], "measured": [{"quantity": "volume", "value": 22.35, "conditions": "at an unlisted temperature", "source": "Zeitschrift für Physikalische Chemie, Abteilung B: Chemie der Elementarprozesse, Aufbau der Materie 14, 91, 1931; COD 1510301", "remark": "Cells that old were often given in kX units, and so may be 0.2% too short."}, {"quantity": "a", "value": 4.323, "conditions": "at an unlisted temperature", "source": "Zeitschrift für Physikalische Chemie, Abteilung B: Chemie der Elementarprozesse, Aufbau der Materie 14, 91, 1931; COD 1510301"}, {"quantity": "c", "value": 5.523, "conditions": "at an unlisted temperature", "source": "Zeitschrift für Physikalische Chemie, Abteilung B: Chemie der Elementarprozesse, Aufbau der Materie 14, 91, 1931; COD 1510301"}], "calculated": {"learned potentials": [{"method": "MACE-MPA-0 (a learned potential that was trained on PBE), at its own relaxed structure and not DFT's", "program": "UPET 0.3.1; MACE 0.3.16; ASE 3.30", "calculation": "a look by learned potentials", "values": {"volume": 23.85}, "minus_measured": {"volume": 1.5}, "vCPU_hours": 0.72, "longest_run": "The learned potentials MACE-MPA-0, PET-MAD, PET-OMat and PET-OMATPES, relaxation in each (27 atoms): 88 s on 4 vCPUs (Intel Xeon)", "time_is_shared_with": ["PET-MAD", "PET-OMATPES", "PET-OMat"]}, {"method": "PET-MAD (a learned potential that was trained on r²SCAN), at its own relaxed structure and not DFT's", "program": "UPET 0.3.1; MACE 0.3.16; ASE 3.30", "calculation": "a look by learned potentials", "values": {"volume": 22.97}, "minus_measured": {"volume": 0.62}, "vCPU_hours": 0.72, "longest_run": "The learned potentials MACE-MPA-0, PET-MAD, PET-OMat and PET-OMATPES, relaxation in each (27 atoms): 88 s on 4 vCPUs (Intel Xeon)", "time_is_shared_with": ["PET-OMATPES", "PET-OMat", "MACE-MPA-0"]}, {"method": "PET-OMat (a learned potential that was trained on PBE), at its own relaxed structure and not DFT's", "program": "UPET 0.3.1; MACE 0.3.16; ASE 3.30", "calculation": "a look by learned potentials", "values": {"volume": 23.87}, "minus_measured": {"volume": 1.52}, "vCPU_hours": 0.72, "longest_run": "The learned potentials MACE-MPA-0, PET-MAD, PET-OMat and PET-OMATPES, relaxation in each (27 atoms): 88 s on 4 vCPUs (Intel Xeon)", "time_is_shared_with": ["PET-MAD", "PET-OMATPES", "MACE-MPA-0"]}, {"method": "PET-OMATPES (a learned potential that was trained on r²SCAN), at its own relaxed structure and not DFT's", "program": "UPET 0.3.1; MACE 0.3.16; ASE 3.30", "calculation": "a look by learned potentials", "values": {"volume": 23.02}, "minus_measured": {"volume": 0.67}, "vCPU_hours": 0.72, "longest_run": "The learned potentials MACE-MPA-0, PET-MAD, PET-OMat and PET-OMATPES, relaxation in each (27 atoms): 88 s on 4 vCPUs (Intel Xeon)", "time_is_shared_with": ["PET-MAD", "PET-OMat", "MACE-MPA-0"]}], "the local density approximation": [{"method": "LDA", "program": "our DFT code", "values": {"volume": 21.95, "a": 4.292, "c": 5.504}, "minus_measured": {"volume": -0.4, "a": -0.031, "c": -0.019}, "volume_above_measured_percent": -1.8, "vCPU_hours": 0.056, "longest_run": "Our DFT code, LDA relaxation (4 atoms, 3,072 k-points, 5 steps): 16 s on 4 vCPUs (AMD EPYC)"}], "GGAs": [{"method": "AM05", "program": "VASP 6.6.1", "values": {"volume": 22.54, "a": 4.331, "c": 5.549}, "minus_measured": {"volume": 0.19, "a": 0.008, "c": 0.026}, "volume_above_measured_percent": 0.9}, {"method": "BLYP", "program": "our DFT code", "values": {"volume": 26.07, "a": 4.528, "c": 5.873}, "minus_measured": {"volume": 3.72, "a": 0.205, "c": 0.35}, "volume_above_measured_percent": 16.7, "vCPU_hours": 0.063, "longest_run": "Our DFT code, BLYP relaxation (4 atoms, 2,700 k-points, 5 steps): 19 s on 4 vCPUs (AMD EPYC)"}, {"method": "PBE", "program": "VASP 6.6.1", "values": {"volume": 23.89, "a": 4.411, "c": 5.671}, "minus_measured": {"volume": 1.54, "a": 0.088, "c": 0.148}, "volume_above_measured_percent": 6.9}, {"method": "PBE", "program": "our DFT code", "values": {"volume": 23.89, "a": 4.415, "c": 5.662}, "minus_measured": {"volume": 1.54, "a": 0.092, "c": 0.139}, "volume_above_measured_percent": 6.9, "vCPU_hours": 0.061, "longest_run": "Our DFT code, PBE relaxation (4 atoms, 2,700 k-points, 6 steps): 18 s on 4 vCPUs (AMD EPYC)"}, {"method": "PBEsol", "program": "our DFT code", "values": {"volume": 22.56, "a": 4.333, "c": 5.549}, "minus_measured": {"volume": 0.21, "a": 0.01, "c": 0.026}, "volume_above_measured_percent": 0.9, "vCPU_hours": 0.058, "longest_run": "Our DFT code, PBEsol relaxation (4 atoms, 2,700 k-points, 5 steps): 16 s on 4 vCPUs (AMD EPYC)"}, {"method": "PBEsol", "program": "VASP 6.6.1", "values": {"volume": 22.57, "a": 4.331, "c": 5.557}, "minus_measured": {"volume": 0.22, "a": 0.008, "c": 0.034}, "volume_above_measured_percent": 1.0}, {"method": "revPBE", "program": "our DFT code", "values": {"volume": 24.43, "a": 4.448, "c": 5.703}, "minus_measured": {"volume": 2.08, "a": 0.125, "c": 0.18}, "volume_above_measured_percent": 9.3, "vCPU_hours": 0.062, "longest_run": "Our DFT code, revPBE relaxation (4 atoms, 2,700 k-points, 5 steps): 17 s on 4 vCPUs (AMD EPYC)"}, {"method": "RPBE", "program": "our DFT code", "values": {"volume": 24.65, "a": 4.461, "c": 5.721}, "minus_measured": {"volume": 2.3, "a": 0.138, "c": 0.198}, "volume_above_measured_percent": 10.3, "vCPU_hours": 0.07, "longest_run": "Our DFT code, RPBE relaxation (4 atoms, 2,700 k-points, 6 steps): 21 s on 4 vCPUs (AMD EPYC)"}], "GGAs with dispersion forces": [{"method": "BEEF-vdW", "program": "VASP 6.6.1", "values": {"volume": 24.9, "a": 4.46, "c": 5.781}, "minus_measured": {"volume": 2.55, "a": 0.137, "c": 0.258}, "volume_above_measured_percent": 11.4}, {"method": "optB86b-vdW", "program": "VASP 6.6.1", "values": {"volume": 23.23, "a": 4.365, "c": 5.633}, "minus_measured": {"volume": 0.88, "a": 0.042, "c": 0.11}, "volume_above_measured_percent": 4.0}, {"method": "optB88-vdW", "program": "VASP 6.6.1", "values": {"volume": 23.92, "a": 4.401, "c": 5.704}, "minus_measured": {"volume": 1.57, "a": 0.078, "c": 0.181}, "volume_above_measured_percent": 7.0}, {"method": "PBE+D3", "program": "our DFT code", "values": {"volume": 22.88, "a": 4.343, "c": 5.602}, "minus_measured": {"volume": 0.53, "a": 0.02, "c": 0.079}, "volume_above_measured_percent": 2.4, "vCPU_hours": 0.056, "longest_run": "Our DFT code, PBE+D3 relaxation (4 atoms, 2,700 k-points, 5 steps): 14 s on 4 vCPUs (AMD EPYC)"}, {"method": "rev-vdW-DF2", "program": "VASP 6.6.1", "values": {"volume": 23.39, "a": 4.375, "c": 5.645}, "minus_measured": {"volume": 1.04, "a": 0.052, "c": 0.122}, "volume_above_measured_percent": 4.7}, {"method": "revPBE+D3", "program": "our DFT code", "values": {"volume": 22.47, "a": 4.311, "c": 5.586}, "minus_measured": {"volume": 0.12, "a": -0.012, "c": 0.063}, "volume_above_measured_percent": 0.6, "vCPU_hours": 0.063, "longest_run": "Our DFT code, revPBE+D3 relaxation (4 atoms, 3,072 k-points, 6 steps): 19 s on 4 vCPUs (AMD EPYC)"}, {"method": "rVV10", "program": "VASP 6.6.1", "values": {"volume": 24.71, "a": 4.447, "c": 5.771}, "minus_measured": {"volume": 2.36, "a": 0.124, "c": 0.248}, "volume_above_measured_percent": 10.6}, {"method": "vdW-DF-cx", "program": "VASP 6.6.1", "values": {"volume": 22.76, "a": 4.337, "c": 5.589}, "minus_measured": {"volume": 0.41, "a": 0.014, "c": 0.066}, "volume_above_measured_percent": 1.8}, {"method": "vdW-DF2", "program": "VASP 6.6.1", "values": {"volume": 27.52, "a": 4.588, "c": 6.039}, "minus_measured": {"volume": 5.17, "a": 0.265, "c": 0.516}, "volume_above_measured_percent": 23.2}, {"method": "vdW-DF3-opt2", "program": "VASP 6.6.1", "values": {"volume": 23.29, "a": 4.369, "c": 5.636}, "minus_measured": {"volume": 0.94, "a": 0.046, "c": 0.113}, "volume_above_measured_percent": 4.2}], "meta-GGAs": [{"method": "LAK", "program": "VASP 6.6.1", "values": {"volume": 25.18, "a": 4.472, "c": 5.817}, "minus_measured": {"volume": 2.83, "a": 0.149, "c": 0.294}, "volume_above_measured_percent": 12.7}, {"method": "MS2", "program": "VASP 6.6.1", "values": {"volume": 22.86, "a": 4.368, "c": 5.535}, "minus_measured": {"volume": 0.51, "a": 0.045, "c": 0.012}, "volume_above_measured_percent": 2.3}, {"method": "OFR2", "program": "VASP 6.6.1", "values": {"volume": 22.58, "a": 4.325, "c": 5.577}, "minus_measured": {"volume": 0.23, "a": 0.002, "c": 0.054}, "volume_above_measured_percent": 1.1}, {"method": "r²SCAN", "program": "our DFT code", "values": {"volume": 23.0, "a": 4.355, "c": 5.602}, "minus_measured": {"volume": 0.65, "a": 0.032, "c": 0.079}, "volume_above_measured_percent": 2.9, "vCPU_hours": 0.12, "longest_run": "Our DFT code, r²SCAN relaxation (4 atoms, 2,700 k-points, 5 steps): 27 s on 4 vCPUs (Intel Xeon 6975P-C)"}, {"method": "r²SCAN", "program": "VASP 6.6.1", "values": {"volume": 23.04, "a": 4.356, "c": 5.61}, "minus_measured": {"volume": 0.69, "a": 0.033, "c": 0.087}, "volume_above_measured_percent": 3.1}, {"method": "r²SCAN", "program": "ABINIT 10.8.3", "values": {"volume": 23.05, "a": 4.351, "c": 5.623}, "minus_measured": {"volume": 0.7, "a": 0.028, "c": 0.1}, "volume_above_measured_percent": 3.1}, {"method": "r²SCAN+D3", "program": "our DFT code", "values": {"volume": 22.58, "a": 4.326, "c": 5.575}, "minus_measured": {"volume": 0.23, "a": 0.003, "c": 0.052}, "volume_above_measured_percent": 1.1, "vCPU_hours": 0.079, "longest_run": "Our DFT code, r²SCAN+D3 single point with band energies (4 atoms, 567 k-points, bands at 201 k-points): 10 s on 4 vCPUs (AMD EPYC)"}, {"method": "r²SCAN+D4", "program": "our DFT code", "values": {"volume": 22.73, "a": 4.336, "c": 5.584}, "minus_measured": {"volume": 0.38, "a": 0.013, "c": 0.061}, "volume_above_measured_percent": 1.7, "vCPU_hours": 0.08, "longest_run": "Our DFT code, r²SCAN+D4 single point with band energies (4 atoms, 567 k-points, bands at 201 k-points): 11 s on 4 vCPUs (AMD EPYC)"}, {"method": "r²SCAN+rVV10", "program": "our DFT code", "values": {"volume": 22.61, "a": 4.328, "c": 5.573}, "minus_measured": {"volume": 0.26, "a": 0.005, "c": 0.05}, "volume_above_measured_percent": 1.2, "vCPU_hours": 0.089, "longest_run": "Our DFT code, r²SCAN+rVV10 single point with band energies (4 atoms, 567 k-points, bands at 201 k-points): 11 s on 4 vCPUs (AMD EPYC)"}, {"method": "SCAN", "program": "VASP 6.6.1", "values": {"volume": 22.27, "a": 4.308, "c": 5.543}, "minus_measured": {"volume": -0.08, "a": -0.015, "c": 0.02}, "volume_above_measured_percent": -0.3}], "hybrid functionals": [{"method": "B3LYP", "program": "our DFT code", "values": {"volume": 24.92, "a": 4.473, "c": 5.752}, "minus_measured": {"volume": 2.57, "a": 0.15, "c": 0.229}, "volume_above_measured_percent": 11.5, "vCPU_hours": 0.93, "longest_run": "Our DFT code, B3LYP relaxation (4 atoms, 294 k-points, 5 steps): 3.1 min on 16 vCPUs (Intel Xeon)"}, {"method": "HSE06", "program": "our DFT code", "values": {"volume": 23.15, "a": 4.371, "c": 5.596}, "minus_measured": {"volume": 0.8, "a": 0.048, "c": 0.073}, "volume_above_measured_percent": 3.6, "vCPU_hours": 0.72, "longest_run": "Our DFT code, HSE06 relaxation (4 atoms, 294 k-points, 4 steps): 2.2 min on 16 vCPUs (Intel Xeon)"}, {"method": "HSE06", "program": "VASP 6.6.1", "values": {"volume": 23.1, "a": 4.385, "c": 5.551}, "minus_measured": {"volume": 0.75, "a": 0.062, "c": 0.028}, "volume_above_measured_percent": 3.4}, {"method": "HSE06+D3", "program": "our DFT code", "values": {"volume": 21.93, "a": 4.284, "c": 5.52}, "minus_measured": {"volume": -0.42, "a": -0.039, "c": -0.003}, "volume_above_measured_percent": -1.9, "vCPU_hours": 0.83, "longest_run": "Our DFT code, HSE06+D3 relaxation (4 atoms, 294 k-points, 5 steps): 2.8 min on 16 vCPUs (AMD EPYC)"}, {"method": "HSEsol", "program": "our DFT code", "values": {"volume": 22.38, "a": 4.321, "c": 5.537}, "minus_measured": {"volume": 0.03, "a": -0.002, "c": 0.014}, "volume_above_measured_percent": 0.1, "vCPU_hours": 0.44, "longest_run": "Our DFT code, HSEsol relaxation (4 atoms, 294 k-points, 5 steps): 75 s on 16 vCPUs (AMD EPYC)"}, {"method": "PBE0", "program": "our DFT code", "values": {"volume": 23.14, "a": 4.368, "c": 5.6}, "minus_measured": {"volume": 0.79, "a": 0.045, "c": 0.077}, "volume_above_measured_percent": 3.5, "vCPU_hours": 0.8, "longest_run": "Our DFT code, PBE0 relaxation (4 atoms, 294 k-points, 4 steps): 2.6 min on 16 vCPUs (AMD EPYC)"}, {"method": "r²SCAN0", "program": "our DFT code", "values": {"volume": 22.71, "a": 4.338, "c": 5.573}, "minus_measured": {"volume": 0.36, "a": 0.015, "c": 0.05}, "volume_above_measured_percent": 1.6, "vCPU_hours": 0.51, "longest_run": "Our DFT code, r²SCAN0 relaxation (4 atoms, 294 k-points, 4 steps): 91 s on 16 vCPUs (AMD EPYC)"}, {"method": "r²SCANh", "program": "our DFT code", "values": {"volume": 22.95, "a": 4.354, "c": 5.594}, "minus_measured": {"volume": 0.6, "a": 0.031, "c": 0.071}, "volume_above_measured_percent": 2.7, "vCPU_hours": 0.63, "longest_run": "Our DFT code, r²SCANh relaxation (4 atoms, 294 k-points, 4 steps): 1.9 min on 16 vCPUs (Intel Xeon)"}]}, "without_a_value": [{"methods": ["revTPSS in VASP"], "why": "Our set-up doesn't run it."}, {"methods": ["r²SCAN-L in VASP"], "why": "Our set-up doesn't run it."}]}